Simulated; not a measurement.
{"formula": "Sc", "space_group": "P6_3/mmc", "property": "cell", "units": {"volume": "Å³ per atom", "a": "Å", "c": "Å"}, "notes": ["The measured volume is a single paper's, mostly at room temperature, and other papers' can differ from it by 1 or 2%.", "A calculated cell leaves out zero-point and thermal expansion, unless its method names them.", "The starting structure is a measured one from the Crystallography Open Database, with 2 atoms in the primitive cell.", "Each ground state has the lowest of a few collinear magnetic orders, which needn't be the real crystal's.", "A method without structure_from relaxed the crystal itself. Its time sums all of its runs on this crystal, with any search of magnetic orders. A method with structure_from starts from that ground state, whose runs its time leaves out, and so does one with relaxed_again_from, which then relaxes the crystal by its own method. Runs on elements and free atoms, which many crystals share, are mostly left out too. Machines differ, so like runs' times can differ severalfold. K-points are counted before symmetry."], "measured": [{"quantity": "volume", "value": 24.98, "conditions": "at an unlisted temperature", "source": "Saw et al., Physical Review B, 1983; COD 9011704"}, {"quantity": "a", "value": 3.309, "conditions": "at an unlisted temperature", "source": "Saw et al., Physical Review B, 1983; COD 9011704"}, {"quantity": "c", "value": 5.268, "conditions": "at an unlisted temperature", "source": "Saw et al., Physical Review B, 1983; COD 9011704"}], "calculated": {"the local density approximation": [{"method": "LDA", "program": "our DFT code", "values": {"volume": 22.52, "a": 3.231, "c": 4.984}, "minus_measured": {"volume": -2.46, "a": -0.078, "c": -0.284}, "volume_above_measured_percent": -9.8, "magnetic_order": "none", "vCPU_hours": 0.057, "longest_run": "Our DFT code, LDA relaxation (2 atoms, 5,733 k-points, 4 steps): 16 s on 4 vCPUs (Intel Xeon)"}], "GGAs": [{"method": "AM05", "program": "VASP 6.6.1", "values": {"volume": 23.84, "a": 3.285, "c": 5.102}, "minus_measured": {"volume": -1.14, "a": -0.024, "c": -0.166}, "volume_above_measured_percent": -4.6, "magnetic_order": "none"}, {"method": "BLYP", "program": "our DFT code", "values": {"volume": 24.98, "a": 3.341, "c": 5.169}, "minus_measured": {"volume": 0.0, "a": 0.032, "c": -0.099}, "volume_above_measured_percent": 0.0, "magnetic_order": "none", "vCPU_hours": 0.12, "longest_run": "Our DFT code, BLYP relaxation (2 atoms, 5,200 k-points, 4 steps): 27 s on 4 vCPUs (Intel Xeon)"}, {"method": "PBE", "program": "our DFT code", "values": {"volume": 24.64, "a": 3.32, "c": 5.162}, "minus_measured": {"volume": -0.34, "a": 0.011, "c": -0.106}, "volume_above_measured_percent": -1.4, "magnetic_order": "none", "vCPU_hours": 0.12, "longest_run": "Our DFT code, PBE relaxation (2 atoms, 2,250 k-points, spin-polarised, 6 steps): 44 s on 4 vCPUs (Intel Xeon)"}, {"method": "PBEsol", "program": "our DFT code", "values": {"volume": 23.64, "a": 3.277, "c": 5.082}, "minus_measured": {"volume": -1.34, "a": -0.032, "c": -0.186}, "volume_above_measured_percent": -5.4, "magnetic_order": "none", "vCPU_hours": 0.13, "longest_run": "Our DFT code, PBEsol relaxation (2 atoms, 2,250 k-points, spin-polarised, 5 steps): 45 s on 4 vCPUs (Intel Xeon)"}, {"method": "revPBE", "program": "our DFT code", "values": {"volume": 25.44, "a": 3.335, "c": 5.282}, "minus_measured": {"volume": 0.46, "a": 0.026, "c": 0.014}, "volume_above_measured_percent": 1.8, "magnetic_order": "ferromagnetic, undecided", "vCPU_hours": 0.14, "longest_run": "Our DFT code, revPBE relaxation (2 atoms, 5,200 k-points, spin-polarised, 4 steps): 23 s on 4 vCPUs (AMD EPYC)"}, {"method": "RPBE", "program": "our DFT code", "values": {"volume": 25.69, "a": 3.341, "c": 5.315}, "minus_measured": {"volume": 0.71, "a": 0.032, "c": 0.047}, "volume_above_measured_percent": 2.9, "magnetic_order": "ferromagnetic, undecided", "vCPU_hours": 0.24, "longest_run": "Our DFT code, RPBE relaxation (2 atoms, 5,200 k-points, spin-polarised, 4 steps): 51 s on 4 vCPUs (Intel Xeon)"}, {"method": "PBEsol, at 300 K with vibrations, on the crystal relaxed again in that", "program": "Our DFT code; the learned potential PET-OMAD; the learned potential PET-MAD; the learned potential PET-OMat", "relaxed_again_from": "r²SCAN", "calculation": "quasi-harmonic phonons", "notes": ["Learned potentials only chose its wavevectors and screened its stability."], "values": {"volume": 23.85}, "details": {"volume": "and 23.64 without them"}, "minus_measured": {"volume": -1.13}, "vCPU_hours": 0.44, "longest_run": "Our DFT code, PBEsol single point (8 atoms, 168 k-points, 526 eV cutoff): 27 s on 4 vCPUs (Intel Xeon)"}], "GGAs with dispersion forces": [{"method": "BEEF-vdW", "program": "VASP 6.6.1", "values": {"volume": 24.62, "a": 3.298, "c": 5.226}, "minus_measured": {"volume": -0.36, "a": -0.011, "c": -0.042}, "volume_above_measured_percent": -1.4, "magnetic_order": "ferromagnetic, undecided"}, {"method": "optB86b-vdW", "program": "VASP 6.6.1", "values": {"volume": 23.85, "a": 3.288, "c": 5.095}, "minus_measured": {"volume": -1.13, "a": -0.021, "c": -0.173}, "volume_above_measured_percent": -4.5, "magnetic_order": "none"}, {"method": "optB88-vdW", "program": "VASP 6.6.1", "values": {"volume": 23.92, "a": 3.293, "c": 5.094}, "minus_measured": {"volume": -1.06, "a": -0.016, "c": -0.174}, "volume_above_measured_percent": -4.2, "magnetic_order": "none"}, {"method": "PBE+D3", "program": "our DFT code", "values": {"volume": 23.46, "a": 3.269, "c": 5.071}, "minus_measured": {"volume": -1.52, "a": -0.04, "c": -0.197}, "volume_above_measured_percent": -6.1, "magnetic_order": "none", "vCPU_hours": 0.098, "longest_run": "Our DFT code, PBE+D3 relaxation (2 atoms, 2,250 k-points, spin-polarised, 5 steps): 33 s on 4 vCPUs (Intel Xeon)"}, {"method": "rev-vdW-DF2", "program": "VASP 6.6.1", "values": {"volume": 23.89, "a": 3.29, "c": 5.097}, "minus_measured": {"volume": -1.09, "a": -0.019, "c": -0.171}, "volume_above_measured_percent": -4.3, "magnetic_order": "none"}, {"method": "revPBE+D3", "program": "our DFT code", "values": {"volume": 23.12, "a": 3.253, "c": 5.047}, "minus_measured": {"volume": -1.86, "a": -0.056, "c": -0.221}, "volume_above_measured_percent": -7.4, "magnetic_order": "none", "vCPU_hours": 0.13, "longest_run": "Our DFT code, revPBE+D3 relaxation (2 atoms, 2,250 k-points, spin-polarised, 8 steps): 60 s on 4 vCPUs (Intel Xeon)"}, {"method": "rVV10", "program": "VASP 6.6.1", "values": {"volume": 24.32, "a": 3.306, "c": 5.139}, "minus_measured": {"volume": -0.66, "a": -0.003, "c": -0.129}, "volume_above_measured_percent": -2.6, "magnetic_order": "none"}, {"method": "vdW-DF-cx", "program": "VASP 6.6.1", "values": {"volume": 23.71, "a": 3.282, "c": 5.085}, "minus_measured": {"volume": -1.27, "a": -0.027, "c": -0.183}, "volume_above_measured_percent": -5.1, "magnetic_order": "none"}, {"method": "vdW-DF2", "program": "VASP 6.6.1", "values": {"volume": 24.97, "a": 3.337, "c": 5.177}, "minus_measured": {"volume": -0.01, "a": 0.028, "c": -0.091}, "volume_above_measured_percent": 0.0, "magnetic_order": "none"}, {"method": "vdW-DF3-opt2", "program": "VASP 6.6.1", "values": {"volume": 23.75, "a": 3.284, "c": 5.085}, "minus_measured": {"volume": -1.23, "a": -0.025, "c": -0.183}, "volume_above_measured_percent": -4.9, "magnetic_order": "none"}], "meta-GGAs": [{"method": "LAK", "program": "VASP 6.6.1", "values": {"volume": 25.69, "a": 3.315, "c": 5.398}, "minus_measured": {"volume": 0.71, "a": 0.006, "c": 0.13}, "volume_above_measured_percent": 2.9, "magnetic_order": "ferromagnetic"}, {"method": "MS2", "program": "VASP 6.6.1", "notes": ["In our tests on magnetic metals, MS2's runs in VASP on one structure settled in states up to 0.17 eV per atom apart."], "values": {"volume": 24.81, "a": 3.286, "c": 5.307}, "minus_measured": {"volume": -0.17, "a": -0.023, "c": 0.039}, "volume_above_measured_percent": -0.7, "magnetic_order": "ferromagnetic"}, {"method": "revTPSS", "program": "VASP 6.6.1", "values": {"volume": 24.17, "a": 3.297, "c": 5.134}, "minus_measured": {"volume": -0.81, "a": -0.012, "c": -0.134}, "volume_above_measured_percent": -3.2, "magnetic_order": "none"}, {"method": "r²SCAN", "program": "our DFT code", "values": {"volume": 24.95, "a": 3.287, "c": 5.333}, "minus_measured": {"volume": -0.03, "a": -0.022, "c": 0.065}, "volume_above_measured_percent": -0.1, "magnetic_order": "ferromagnetic", "vCPU_hours": 0.67, "longest_run": "Our DFT code, r²SCAN single point with band energies (2 atoms, 5,600 k-points, bands at 326 k-points, spin-polarised): 42 s on 4 vCPUs (Intel Xeon)"}, {"method": "r²SCAN", "program": "VASP 6.6.1", "values": {"volume": 24.97, "a": 3.287, "c": 5.337}, "minus_measured": {"volume": -0.01, "a": -0.022, "c": 0.069}, "volume_above_measured_percent": 0.0, "magnetic_order": "ferromagnetic"}, {"method": "r²SCAN+D3", "program": "our DFT code", "values": {"volume": 24.43, "a": 3.265, "c": 5.294}, "minus_measured": {"volume": -0.55, "a": -0.044, "c": 0.026}, "volume_above_measured_percent": -2.2, "magnetic_order": "ferromagnetic", "vCPU_hours": 0.69, "longest_run": "Our DFT code, r²SCAN+D3 single point (8 atoms, 384 k-points, spin-polarised, light settings): 34 s on 16 vCPUs (AMD EPYC)"}, {"method": "r²SCAN+D4", "program": "our DFT code", "values": {"volume": 24.72, "a": 3.277, "c": 5.316}, "minus_measured": {"volume": -0.26, "a": -0.032, "c": 0.048}, "volume_above_measured_percent": -1.0, "magnetic_order": "ferromagnetic", "vCPU_hours": 0.86, "longest_run": "Our DFT code, r²SCAN+D4 single point (8 atoms, 384 k-points, spin-polarised, light settings): 63 s on 16 vCPUs (Intel Xeon)"}, {"method": "r²SCAN+rVV10", "program": "our DFT code", "values": {"volume": 24.73, "a": 3.278, "c": 5.316}, "minus_measured": {"volume": -0.25, "a": -0.031, "c": 0.048}, "volume_above_measured_percent": -1.0, "magnetic_order": "ferromagnetic", "vCPU_hours": 0.75, "longest_run": "Our DFT code, r²SCAN+rVV10 single point (4 atoms, 784 k-points, spin-polarised, light settings): 72 s on 4 vCPUs (Intel Xeon)"}, {"method": "SCAN", "program": "VASP 6.6.1", "values": {"volume": 24.89, "a": 3.28, "c": 5.345}, "minus_measured": {"volume": -0.09, "a": -0.029, "c": 0.077}, "volume_above_measured_percent": -0.3, "magnetic_order": "ferromagnetic"}, {"method": "r²SCAN, at 300 K with vibrations", "program": "Our DFT code; the learned potential PET-OMat", "structure_from": "r²SCAN", "calculation": "quasi-harmonic phonons", "magnetic_order_of_its_ground_state": "ferromagnetic", "notes": ["Learned potentials only chose its wavevectors and screened its stability."], "values": {"volume": 25.2}, "details": {"volume": "and 24.95 without them"}, "minus_measured": {"volume": 0.22}, "vCPU_hours": 2.4, "longest_run": "Our DFT code, r²SCAN single point (8 atoms, 160 k-points, spin-polarised): 55 s on 16 vCPUs (Intel Xeon)"}], "hybrid functionals": [{"method": "B3LYP", "program": "our DFT code", "values": {"volume": 25.11, "a": 3.298, "c": 5.332}, "minus_measured": {"volume": 0.13, "a": -0.011, "c": 0.064}, "volume_above_measured_percent": 0.5, "magnetic_order": "ferromagnetic, undecided", "vCPU_hours": 8.7, "longest_run": "Our DFT code, B3LYP single point (4 atoms, 576 k-points, spin-polarised): 9.3 min on 16 vCPUs (Intel Xeon)"}, {"method": "HSE06", "program": "our DFT code", "values": {"volume": 25.08, "a": 3.294, "c": 5.34}, "minus_measured": {"volume": 0.1, "a": -0.015, "c": 0.072}, "volume_above_measured_percent": 0.4, "magnetic_order": "ferromagnetic, undecided", "vCPU_hours": 3.9, "longest_run": "Our DFT code, HSE06 relaxation (4 atoms, 576 k-points, spin-polarised, 4 steps): 5.3 min on 16 vCPUs (AMD EPYC)"}, {"method": "HSE06+D3", "program": "our DFT code", "values": {"volume": 23.6, "a": 3.228, "c": 5.229}, "minus_measured": {"volume": -1.38, "a": -0.081, "c": -0.039}, "volume_above_measured_percent": -5.5, "magnetic_order": "ferromagnetic, undecided", "vCPU_hours": 5.0, "longest_run": "Our DFT code, HSE06+D3 relaxation (4 atoms, 576 k-points, spin-polarised, 5 steps): 9.7 min on 16 vCPUs (AMD EPYC)"}, {"method": "PBE0", "program": "our DFT code", "values": {"volume": 25.03, "a": 3.291, "c": 5.337}, "minus_measured": {"volume": 0.05, "a": -0.018, "c": 0.069}, "volume_above_measured_percent": 0.2, "magnetic_order": "ferromagnetic, undecided", "vCPU_hours": 6.0, "longest_run": "Our DFT code, PBE0 relaxation (4 atoms, 576 k-points, spin-polarised, 4 steps): 9.1 min on 16 vCPUs (Intel Xeon)"}, {"method": "r²SCAN0", "program": "our DFT code", "values": {"volume": 25.09, "a": 3.29, "c": 5.355}, "minus_measured": {"volume": 0.11, "a": -0.019, "c": 0.087}, "volume_above_measured_percent": 0.5, "magnetic_order": "ferromagnetic, undecided", "vCPU_hours": 6.3, "longest_run": "Our DFT code, r²SCAN0 relaxation (4 atoms, 576 k-points, spin-polarised, 4 steps): 9.8 min on 16 vCPUs (AMD EPYC)"}, {"method": "r²SCANh", "program": "our DFT code", "values": {"volume": 25.01, "a": 3.286, "c": 5.349}, "minus_measured": {"volume": 0.03, "a": -0.023, "c": 0.081}, "volume_above_measured_percent": 0.1, "magnetic_order": "ferromagnetic, undecided", "vCPU_hours": 3.4, "longest_run": "Our DFT code, r²SCANh relaxation (4 atoms, 576 k-points, spin-polarised, 4 steps): 4.6 min on 16 vCPUs (AMD EPYC)"}]}, "without_a_value": [{"methods": ["HSEsol in our DFT code"], "why": "It gave no result. The electrons did not reach self-consistency."}, {"methods": ["OFR2 in VASP"], "why": "Our set-up doesn't run it."}, {"methods": ["AFQMC on the volume, on r²SCAN in our DFT code"], "why": "Our set-up doesn't run it: As it's set up here, AFQMC walks closed shells at one k-point, so it takes only an insulator without moments, and this crystal isn't one."}]}